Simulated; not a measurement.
{"formula": "NiWO4", "space_group": "P2/c", "property": "heat capacity and entropy", "units": {"standard entropy": "J/(K·mol of atoms)"}, "notes": ["A measured entropy includes any share of the spins and of the conduction electrons, and what expansion adds, which a value at a fixed volume leaves out.", "The starting structure is a measured one from the Crystallography Open Database, with 12 atoms in the primitive cell.", "Each ground state has the lowest of a few collinear magnetic orders, which needn't be the real crystal's.", "A method without structure_from relaxed the crystal itself. Its time sums all of its runs on this crystal, with any search of magnetic orders. A method with structure_from starts from that ground state, whose runs its time leaves out, and so does one with relaxed_again_from, which then relaxes the crystal by its own method. Runs on elements and free atoms, which many crystals share, are mostly left out too. Machines differ, so like runs' times can differ severalfold. K-points are counted before symmetry."], "measured": [{"quantity": "standard entropy", "value": 19.89, "conditions": "at 298.15 K, by adiabatic calorimetry", "source": "quoted by Markondeya Raj, Bulletin of Materials Science, 1995"}], "calculated": {"learned potentials": [{"method": "PET-OMat, harmonic, on a structure that the potential relaxed and DFT didn't, at 298 K", "program": "the learned potential PET-OMat", "relaxed_again_from": "r²SCAN+U", "calculation": "harmonic phonons in a learned potential", "values": {"standard entropy": 18.4}, "minus_measured": {"standard entropy": -1.5}, "vCPU_hours": 0.04, "longest_run": "phonopy, phonon spectrum and thermal properties from given force constants (12 atoms): 2 s on 4 vCPUs (AMD EPYC)"}], "GGAs": [{"method": "PBEsol, harmonic, at 298 K, on the crystal relaxed again in that", "program": "dft", "relaxed_again_from": "r²SCAN+U", "calculation": "harmonic phonons", "magnetic_order_of_its_ground_state": "antiferromagnetic", "values": {"standard entropy": 17.9}, "minus_measured": {"standard entropy": -2.0}, "vCPU_hours": 114, "longest_run": "PBEsol DFPT permittivity and Born charges with their ground state (24 atoms, 100 k-points, 600-point k-mesh for the field's response in a reduced basis, spin-polarised): 14 min on 16 vCPUs (AMD EPYC)"}], "functionals with a Hubbard U": [{"method": "r²SCAN+U, harmonic, at 298 K", "program": "dft", "structure_from": "r²SCAN+U", "calculation": "harmonic phonons", "magnetic_order_of_its_ground_state": "antiferromagnetic", "values": {"standard entropy": 17.7}, "minus_measured": {"standard entropy": -2.2}, "vCPU_hours": 59, "longest_run": "r²SCAN+U single point (48 atoms, 32 k-points, spin-polarised): 7.4 min on 16 vCPUs (Intel Xeon)"}]}, "without_a_value": [{"methods": ["harmonic phonons in a learned potential (potential: PET-MAD)"], "why": "Our set-up doesn't run it: PET-MAD learned from calculations without spin."}, {"methods": ["harmonic phonons in a learned potential (potential: PET-OMAD)"], "why": "Our set-up doesn't run it: PET-OMAD learned from calculations without spin."}], "notes_on_the_results": {"notes": ["The ground states with a U are in r²SCAN+U (U = 2.4 eV on Ni and 3 eV on W)."]}}